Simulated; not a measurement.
{"formula": "AgGaS2", "space_group": "I-42d", "property": "permittivity and refractive index", "units": {}, "notes": ["A static permittivity can change greatly with temperature where a phonon is soft.", "An index that is measured with visible or near-infrared light lies above its long-wavelength limit, and the more so the nearer the light is to the gap.", "The starting structure is a measured one from the Crystallography Open Database, with 8 atoms in the primitive cell.", "A method without structure_from relaxed the crystal itself. Its time sums all of its runs on this crystal, with any search of magnetic orders. A method with structure_from starts from that ground state, whose runs its time leaves out, and so does one with relaxed_again_from, which then relaxes the crystal by its own method. Runs on elements and free atoms, which many crystals share, are mostly left out too. Machines differ, so like runs' times can differ severalfold. K-points are counted before symmetry."], "notes_on_several_methods": [{"methods": ["B3LYP", "HSE06 in our DFT code, on the structure from HSE06", "HSE06+D3", "HSEsol", "PBE0", "r²SCAN0", "r²SCANh"], "note": "The force constants come from a coarser k-mesh than usual, and are corrected by the change that r²SCAN shows between the two."}], "caution": "Some of these results are doubtful; see the notes after them.", "measured": [{"quantity": "static permittivity", "value": 8.41, "conditions": "a mean over directions", "source": "quoted by Petousis et al., Scientific Data, 2017"}, {"quantity": "electronic permittivity", "value": 5.7, "conditions": "a mean over directions", "source": "quoted by Ghosh et al., arXiv:2401.16805, 2024"}, {"quantity": "refractive index along c", "value": 2.295, "conditions": "for light of 10.5 μm polarised along c, by refraction in a prism", "source": "quoted by Durvasula and Murarka, GACIAC HB-84-01, 1984"}, {"quantity": "refractive index in the basal plane", "value": 2.349, "conditions": "for light of 10.5 μm polarised in the basal plane, by refraction in a prism", "source": "quoted by Durvasula and Murarka, GACIAC HB-84-01, 1984"}], "calculated": {"the local density approximation": [{"method": "LDA", "program": "our DFT code", "structure_from": "LDA", "calculation": "the dielectric response", "qualified_as": {"refractive index along c": "of the electrons alone, at long wavelengths", "refractive index in the basal plane": "of the electrons alone, at long wavelengths"}, "caution": "Some of these results are doubtful; see the notes after them.", "values": {"static permittivity": 10.2, "electronic permittivity": 7.81, "refractive index along c": 2.77, "refractive index in the basal plane": 2.8}, "details": {"static permittivity": "a mean over directions, with 10.1 along a and 10.4 along c of the calculated I-42d cell", "electronic permittivity": "a mean over directions, with 7.87 along a and 7.68 along c of the calculated I-42d cell"}, "minus_measured": {"static permittivity": 1.8, "electronic permittivity": 2.11, "refractive index along c": 0.48, "refractive index in the basal plane": 0.45}, "vCPU_hours": 4.7, "longest_run": "Our DFT code, LDA DFPT Γ-point phonons, permittivity and Born charges with their ground state (8 atoms, 147 k-points, 1,920-point non-uniform k-mesh for the field's response in a reduced basis): 17 min on 16 vCPUs (Intel Xeon)", "notes_on_the_results": {"notes": ["In LDA, whose gaps are usually too narrow, the least direct gap is only 0.92 eV, so the index and the figures that follow from it may be too large."]}}], "GGAs": [{"method": "BLYP", "program": "our DFT code", "structure_from": "BLYP", "calculation": "the dielectric response", "qualified_as": {"refractive index along c": "of the electrons alone, at long wavelengths", "refractive index in the basal plane": "of the electrons alone, at long wavelengths"}, "caution": "Some of these results are doubtful; see the notes after them.", "values": {"static permittivity": 11.6, "electronic permittivity": 7.45, "refractive index along c": 2.72, "refractive index in the basal plane": 2.73}, "details": {"static permittivity": "a mean over directions, with 11.5 along a and 11.6 along c of the calculated I-42d cell", "electronic permittivity": "a mean over directions, with 7.48 along a and 7.39 along c of the calculated I-42d cell"}, "minus_measured": {"static permittivity": 3.2, "electronic permittivity": 1.75, "refractive index along c": 0.43, "refractive index in the basal plane": 0.38}, "vCPU_hours": 2.5, "longest_run": "Our DFT code, BLYP DFPT Γ-point phonons, permittivity and Born charges with their ground state (8 atoms, 200 k-points, 1,728-point k-mesh for the field's response in a reduced basis): 9.4 min on 16 vCPUs (Intel Xeon)", "notes_on_the_results": {"notes": ["In BLYP, whose gaps are usually too narrow, the least direct gap is only 0.71 eV, so the index and the figures that follow from it may be too large."]}}, {"method": "PBE", "program": "our DFT code", "structure_from": "PBE", "calculation": "the dielectric response", "qualified_as": {"refractive index along c": "of the electrons alone, at long wavelengths", "refractive index in the basal plane": "of the electrons alone, at long wavelengths"}, "caution": "Some of these results are doubtful; see the notes after them.", "values": {"static permittivity": 10.5, "electronic permittivity": 7.28, "refractive index along c": 2.67, "refractive index in the basal plane": 2.71}, "details": {"static permittivity": "a mean over directions, with 10.4 along a and 10.6 along c of the calculated I-42d cell", "electronic permittivity": "a mean over directions, with 7.34 along a and 7.15 along c of the calculated I-42d cell"}, "minus_measured": {"static permittivity": 2.1, "electronic permittivity": 1.58, "refractive index along c": 0.38, "refractive index in the basal plane": 0.36}, "vCPU_hours": 0.66, "longest_run": "Our DFT code, PBE DFPT Γ-point phonons, permittivity and Born charges with their ground state (8 atoms, 147 k-points, 864-point non-uniform k-mesh for the field's response in a reduced basis): 2.5 min on 16 vCPUs (Intel Xeon)", "notes_on_the_results": {"notes": ["In PBE, whose gaps are usually too narrow, the least direct gap is only 0.92 eV, so the index and the figures that follow from it may be too large."]}}, {"method": "PBEsol", "program": "our DFT code", "structure_from": "PBEsol", "calculation": "the dielectric response", "qualified_as": {"refractive index along c": "of the electrons alone, at long wavelengths", "refractive index in the basal plane": "of the electrons alone, at long wavelengths"}, "caution": "Some of these results are doubtful; see the notes after them.", "values": {"static permittivity": 10.3, "electronic permittivity": 7.62, "refractive index along c": 2.74, "refractive index in the basal plane": 2.77}, "details": {"static permittivity": "a mean over directions, with 10.2 along a and 10.5 along c of the calculated I-42d cell", "electronic permittivity": "a mean over directions, with 7.68 along a and 7.5 along c of the calculated I-42d cell"}, "minus_measured": {"static permittivity": 1.9, "electronic permittivity": 1.92, "refractive index along c": 0.45, "refractive index in the basal plane": 0.42}, "vCPU_hours": 1.2, "longest_run": "Our DFT code, PBEsol DFPT Γ-point phonons, permittivity and Born charges with their ground state (8 atoms, 147 k-points, 1,200-point k-mesh for the field's response in a reduced basis): 4.6 min on 16 vCPUs (Intel Xeon)", "notes_on_the_results": {"notes": ["In PBEsol, whose gaps are usually too narrow, the least direct gap is only 0.93 eV, so the index and the figures that follow from it may be too large."]}}, {"method": "PBEsol", "program": "our DFT code", "structure_from": "r²SCAN", "calculation": "the electrons' response", "qualified_as": {"electronic permittivity": "on the structure from r²SCAN", "refractive index along c": "on the structure from r²SCAN, of the electrons alone, at long wavelengths", "refractive index in the basal plane": "on the structure from r²SCAN, of the electrons alone, at long wavelengths"}, "values": {"electronic permittivity": 7.34, "refractive index along c": 2.67, "refractive index in the basal plane": 2.73}, "details": {"electronic permittivity": "a mean over directions, with 7.45 along a and 7.13 along c of the calculated I-42d cell"}, "minus_measured": {"electronic permittivity": 1.64, "refractive index along c": 0.38, "refractive index in the basal plane": 0.38}, "vCPU_hours": 0.3, "longest_run": "Our DFT code, PBEsol DFPT permittivity and Born charges with their ground state (8 atoms, 5×5×5 k-mesh, 8×8×8 non-uniform k-mesh for the field's response in a reduced basis): 4.4 min on 4 vCPUs (Intel Xeon)"}, {"method": "revPBE", "program": "our DFT code", "structure_from": "revPBE", "calculation": "the dielectric response", "qualified_as": {"refractive index along c": "of the electrons alone, at long wavelengths", "refractive index in the basal plane": "of the electrons alone, at long wavelengths"}, "caution": "Some of these results are doubtful; see the notes after them.", "values": {"static permittivity": 10.7, "electronic permittivity": 7.03, "refractive index along c": 2.63, "refractive index in the basal plane": 2.66}, "details": {"electronic permittivity": "a mean over directions, with 7.1 along a and 6.91 along c of the calculated I-42d cell"}, "minus_measured": {"static permittivity": 2.3, "electronic permittivity": 1.33, "refractive index along c": 0.33, "refractive index in the basal plane": 0.31}, "vCPU_hours": 1.2, "longest_run": "Our DFT code, revPBE DFPT Γ-point phonons, permittivity and Born charges with their ground state (8 atoms, 147 k-points, 864-point non-uniform k-mesh for the field's response in a reduced basis): 4.7 min on 16 vCPUs (Intel Xeon)", "notes_on_the_results": {"notes": ["In revPBE, whose gaps are usually too narrow, the least direct gap is only 0.96 eV, so the index and the figures that follow from it may be too large."]}}, {"method": "RPBE", "program": "our DFT code", "structure_from": "RPBE", "calculation": "the dielectric response", "qualified_as": {"refractive index along c": "of the electrons alone, at long wavelengths", "refractive index in the basal plane": "of the electrons alone, at long wavelengths"}, "caution": "Some of these results are doubtful; see the notes after them.", "values": {"static permittivity": 10.8, "electronic permittivity": 6.94, "refractive index along c": 2.61, "refractive index in the basal plane": 2.65}, "details": {"electronic permittivity": "a mean over directions, with 7.01 along a and 6.81 along c of the calculated I-42d cell"}, "minus_measured": {"static permittivity": 2.4, "electronic permittivity": 1.24, "refractive index along c": 0.31, "refractive index in the basal plane": 0.3}, "vCPU_hours": 1.6, "longest_run": "Our DFT code, RPBE DFPT Γ-point phonons, permittivity and Born charges with their ground state (8 atoms, 147 k-points, 864-point non-uniform k-mesh for the field's response in a reduced basis): 6.0 min on 16 vCPUs (Intel Xeon)", "notes_on_the_results": {"notes": ["In RPBE, whose gaps are usually too narrow, the least direct gap is only 0.97 eV, so the index and the figures that follow from it may be too large."]}}], "GGAs with dispersion forces": [{"method": "PBE+D3", "program": "our DFT code", "structure_from": "PBE+D3", "calculation": "the dielectric response", "qualified_as": {"refractive index along c": "of the electrons alone, at long wavelengths", "refractive index in the basal plane": "of the electrons alone, at long wavelengths"}, "caution": "Some of these results are doubtful; see the notes after them.", "values": {"static permittivity": 9.95, "electronic permittivity": 7.22, "refractive index along c": 2.65, "refractive index in the basal plane": 2.7}, "details": {"static permittivity": "a mean over directions, with 9.91 along a and 10 along c of the calculated I-42d cell", "electronic permittivity": "a mean over directions, with 7.31 along a and 7.02 along c of the calculated I-42d cell"}, "minus_measured": {"static permittivity": 1.54, "electronic permittivity": 1.52, "refractive index along c": 0.35, "refractive index in the basal plane": 0.35}, "vCPU_hours": 0.6, "longest_run": "Our DFT code, PBE+D3 DFPT Γ-point phonons, permittivity and Born charges with their ground state (8 atoms, 147 k-points, 960-point non-uniform k-mesh for the field's response in a reduced basis): 2.3 min on 16 vCPUs (Intel Xeon)", "notes_on_the_results": {"notes": ["In PBE+D3, whose gaps are usually too narrow, the least direct gap is only 1.04 eV, so the index and the figures that follow from it may be too large."]}}, {"method": "revPBE+D3", "program": "our DFT code", "structure_from": "revPBE+D3", "calculation": "the dielectric response", "qualified_as": {"refractive index along c": "of the electrons alone, at long wavelengths", "refractive index in the basal plane": "of the electrons alone, at long wavelengths"}, "caution": "Some of these results are doubtful; see the notes after them.", "values": {"static permittivity": 9.56, "electronic permittivity": 6.96, "refractive index along c": 2.59, "refractive index in the basal plane": 2.66}, "details": {"static permittivity": "a mean over directions, with 9.59 along a and 9.5 along c of the calculated I-42d cell", "electronic permittivity": "a mean over directions, with 7.1 along a and 6.68 along c of the calculated I-42d cell"}, "minus_measured": {"static permittivity": 1.15, "electronic permittivity": 1.26, "refractive index along c": 0.29, "refractive index in the basal plane": 0.31}, "vCPU_hours": 1.3, "longest_run": "Our DFT code, revPBE+D3 DFPT Γ-point phonons, permittivity and Born charges with their ground state (8 atoms, 147 k-points, 960-point non-uniform k-mesh for the field's response in a reduced basis): 4.8 min on 16 vCPUs (Intel Xeon)", "notes_on_the_results": {"notes": ["In revPBE+D3, whose gaps are usually too narrow, the least direct gap is only 1.21 eV, so the index and the figures that follow from it may be too large.", "The lowest frequency is too near zero to tell whether the crystal would distort, since for such a vibration a real one under 20 cm⁻¹ can't be told from an imaginary one."]}}], "meta-GGAs": [{"method": "r²SCAN", "program": "our DFT code", "structure_from": "r²SCAN", "calculation": "the dielectric response", "qualified_as": {"refractive index along c": "of the electrons alone, at long wavelengths", "refractive index in the basal plane": "of the electrons alone, at long wavelengths"}, "values": {"static permittivity": 9.04, "electronic permittivity": 6.25, "refractive index along c": 2.46, "refractive index in the basal plane": 2.52}, "details": {"static permittivity": "a mean over directions, with 9.01 along a and 9.08 along c of the calculated I-42d cell", "electronic permittivity": "a mean over directions, with 6.35 along a and 6.04 along c of the calculated I-42d cell"}, "minus_measured": {"static permittivity": 0.63, "electronic permittivity": 0.55, "refractive index along c": 0.17, "refractive index in the basal plane": 0.17}, "vCPU_hours": 0.58, "longest_run": "Our DFT code, r²SCAN DFPT Γ-point phonons, permittivity and Born charges with their ground state (8 atoms, 5×5×5 k-mesh, 6×6×6 k-mesh for the field's response in a reduced basis, 10×10×10 k-mesh for the sum of the electric susceptibility): 2.2 min on 16 vCPUs (Intel Xeon)"}, {"method": "r²SCAN", "program": "VASP 6.6.1", "structure_from": "r²SCAN", "calculation": "the dielectric response", "qualified_as": {"refractive index along c": "of the electrons alone, at long wavelengths", "refractive index in the basal plane": "of the electrons alone, at long wavelengths"}, "notes": ["VASP calculated the response to a field from finite fields, and the vibrations at Γ from displacements in r²SCAN, for the crystal as our DFT code relaxed it."], "values": {"static permittivity": 8.99, "electronic permittivity": 6.2, "refractive index along c": 2.45, "refractive index in the basal plane": 2.51}, "details": {"static permittivity": "a mean over directions, with 8.97 along a and 9.03 along c of the calculated I-42d cell", "electronic permittivity": "a mean over directions, with 6.29 along a and 6.01 along c of the calculated I-42d cell"}, "minus_measured": {"static permittivity": 0.58, "electronic permittivity": 0.5, "refractive index along c": 0.16, "refractive index in the basal plane": 0.16}}, {"method": "r²SCAN", "program": "our DFT code", "structure_from": "r²SCAN+rVV10", "calculation": "the dielectric response", "qualified_as": {"refractive index along c": "of the electrons alone, at long wavelengths", "refractive index in the basal plane": "of the electrons alone, at long wavelengths"}, "values": {"electronic permittivity": 6.27, "refractive index along c": 2.46, "refractive index in the basal plane": 2.53}, "details": {"electronic permittivity": "a mean over directions, with 6.38 along a and 6.04 along c of the calculated I-42d cell"}, "minus_measured": {"electronic permittivity": 0.57, "refractive index along c": 0.17, "refractive index in the basal plane": 0.18}, "vCPU_hours": 2.0, "longest_run": "Our DFT code, r²SCAN+rVV10 finite-difference Γ-point phonons with their ground state (8 atoms, 5×5×5 k-mesh): 4.2 min on 16 vCPUs (Intel Xeon)", "time_is_shared_with": ["r²SCAN+rVV10"]}, {"method": "r²SCAN", "program": "our DFT code", "structure_from": "r²SCAN+D4", "calculation": "the dielectric response", "qualified_as": {"refractive index along c": "of the electrons alone, at long wavelengths", "refractive index in the basal plane": "of the electrons alone, at long wavelengths"}, "values": {"electronic permittivity": 6.26, "refractive index along c": 2.46, "refractive index in the basal plane": 2.52}, "details": {"electronic permittivity": "a mean over directions, with 6.37 along a and 6.04 along c of the calculated I-42d cell"}, "minus_measured": {"electronic permittivity": 0.56, "refractive index along c": 0.17, "refractive index in the basal plane": 0.17}, "vCPU_hours": 1.0, "longest_run": "Our DFT code, r²SCAN DFPT permittivity and Born charges with their ground state (8 atoms, 5×5×5 k-mesh, 6×6×6 k-mesh for the field's response in a reduced basis): 3.2 min on 16 vCPUs (Intel Xeon)", "time_is_shared_with": ["r²SCAN+D4"]}, {"method": "r²SCAN with independent particles and r²SCAN's gap", "program": "our DFT code", "structure_from": "r²SCAN", "calculation": "an absorption spectrum", "qualified_as": {"electronic permittivity": "a mean over directions", "refractive index": "at long wavelengths; a mean over directions"}, "values": {"electronic permittivity": 6.49, "refractive index": 2.55}, "minus_measured": {"electronic permittivity": 0.79}, "vCPU_hours": 0.14, "longest_run": "Our DFT code, r²SCAN single point with independent-particle optics (8 atoms, 5×5×5 k-mesh, 34 empty bands): 1.7 min on 4 vCPUs (Intel Xeon)"}, {"method": "r²SCAN+D3", "program": "our DFT code", "structure_from": "r²SCAN+D3", "calculation": "the dielectric response", "qualified_as": {"refractive index along c": "of the electrons alone, at long wavelengths", "refractive index in the basal plane": "of the electrons alone, at long wavelengths"}, "caution": "Some of these results are doubtful; see the notes after them.", "values": {"static permittivity": 8.86, "electronic permittivity": 6.26, "refractive index along c": 2.46, "refractive index in the basal plane": 2.52}, "details": {"static permittivity": "a mean over directions, with 8.85 along a and 8.89 along c of the calculated I-42d cell", "electronic permittivity": "a mean over directions, with 6.37 along a and 6.04 along c of the calculated I-42d cell"}, "minus_measured": {"static permittivity": 0.45, "electronic permittivity": 0.56, "refractive index along c": 0.17, "refractive index in the basal plane": 0.17}, "vCPU_hours": 0.73, "longest_run": "Our DFT code, r²SCAN+D3 DFPT Γ-point phonons, permittivity and Born charges with their ground state (8 atoms, 5×5×5 k-mesh, 6×6×6 k-mesh for the field's response in a reduced basis): 2.8 min on 16 vCPUs (Intel Xeon)"}, {"method": "r²SCAN+D4", "program": "our DFT code", "structure_from": "r²SCAN+D4", "calculation": "the dielectric response", "values": {"static permittivity": 8.9}, "details": {"static permittivity": "a mean over directions, with 8.87 along a and 8.94 along c of the calculated I-42d cell"}, "minus_measured": {"static permittivity": 0.49}, "vCPU_hours": 1.0, "longest_run": "Our DFT code, r²SCAN DFPT permittivity and Born charges with their ground state (8 atoms, 5×5×5 k-mesh, 6×6×6 k-mesh for the field's response in a reduced basis): 3.2 min on 16 vCPUs (Intel Xeon)", "time_is_shared_with": ["r²SCAN"]}, {"method": "r²SCAN+rVV10", "program": "our DFT code", "structure_from": "r²SCAN+rVV10", "calculation": "the dielectric response", "values": {"static permittivity": 8.89}, "details": {"static permittivity": "a mean over directions, with 8.87 along a and 8.92 along c of the calculated I-42d cell"}, "minus_measured": {"static permittivity": 0.48}, "vCPU_hours": 2.0, "longest_run": "Our DFT code, r²SCAN+rVV10 finite-difference Γ-point phonons with their ground state (8 atoms, 5×5×5 k-mesh): 4.2 min on 16 vCPUs (Intel Xeon)", "time_is_shared_with": ["r²SCAN"]}], "hybrid functionals": [{"method": "B3LYP", "program": "our DFT code", "structure_from": "B3LYP", "calculation": "the dielectric response", "qualified_as": {"refractive index along c": "of the electrons alone, at long wavelengths", "refractive index in the basal plane": "of the electrons alone, at long wavelengths"}, "caution": "Some of these results are doubtful; see the notes after them.", "values": {"static permittivity": 9.25, "electronic permittivity": 5.79, "refractive index along c": 2.38, "refractive index in the basal plane": 2.42}, "details": {"static permittivity": "a mean over directions, with 9.24 along a and 9.27 along c of the calculated I-42d cell", "electronic permittivity": "a mean over directions, with 5.85 along a and 5.66 along c of the calculated I-42d cell"}, "minus_measured": {"static permittivity": 0.84, "electronic permittivity": 0.09, "refractive index along c": 0.08, "refractive index in the basal plane": 0.07}, "vCPU_hours": 6.7, "longest_run": "Our DFT code, r²SCAN DFPT permittivity and Born charges with their ground state (8 atoms, 147 k-points, 864-point k-mesh for the field's response in a reduced basis): 6.5 min on 16 vCPUs (Intel Xeon)", "notes_on_the_results": {"notes": ["The field's k-mesh was a little too coarse. So the response is corrected by two thirds of the change that r²SCAN shows from that mesh to a converged one, since HSE06's electronic permittivity changed by about that share in our tests."]}}, {"method": "HSE06", "program": "our DFT code", "structure_from": "HSE06", "calculation": "the dielectric response", "qualified_as": {"refractive index along c": "of the electrons alone, at long wavelengths", "refractive index in the basal plane": "of the electrons alone, at long wavelengths"}, "values": {"static permittivity": 8.59, "electronic permittivity": 5.71, "refractive index along c": 2.36, "refractive index in the basal plane": 2.4}, "details": {"static permittivity": "a mean over directions, with 8.55 along a and 8.65 along c of the calculated I-42d cell", "electronic permittivity": "a mean over directions, with 5.78 along a and 5.55 along c of the calculated I-42d cell"}, "minus_measured": {"static permittivity": 0.18, "electronic permittivity": 0.01, "refractive index along c": 0.06, "refractive index in the basal plane": 0.05}, "vCPU_hours": 4.9, "longest_run": "Our DFT code, HSE06 DFPT Γ-point phonons with their ground state (8 atoms, 32 k-points): 7.3 min on 16 vCPUs (Intel Xeon)"}, {"method": "HSE06", "program": "our DFT code", "structure_from": "r²SCAN", "calculation": "the electrons' response", "qualified_as": {"electronic permittivity": "on the structure from r²SCAN", "refractive index along c": "on the structure from r²SCAN, of the electrons alone, at long wavelengths", "refractive index in the basal plane": "on the structure from r²SCAN, of the electrons alone, at long wavelengths"}, "values": {"electronic permittivity": 5.73, "refractive index along c": 2.36, "refractive index in the basal plane": 2.41}, "details": {"electronic permittivity": "a mean over directions, with 5.82 along a and 5.56 along c of the calculated I-42d cell"}, "minus_measured": {"electronic permittivity": 0.03, "refractive index along c": 0.06, "refractive index in the basal plane": 0.06}, "vCPU_hours": 5.5, "longest_run": "Our DFT code, HSE06 DFPT permittivity and Born charges with their ground state (8 atoms, 3×3×3 k-mesh, 4×4×4 k-mesh for the field's response in a reduced basis, 2×2×2 k-mesh for the exact exchange in that response): 20 min on 16 vCPUs (Intel Xeon)"}, {"method": "HSE06+D3", "program": "our DFT code", "structure_from": "HSE06+D3", "calculation": "the dielectric response", "qualified_as": {"refractive index along c": "of the electrons alone, at long wavelengths", "refractive index in the basal plane": "of the electrons alone, at long wavelengths"}, "values": {"static permittivity": 8.2, "electronic permittivity": 5.77, "refractive index along c": 2.36, "refractive index in the basal plane": 2.42}, "details": {"static permittivity": "a mean over directions, with 8.16 along a and 8.27 along c of the calculated I-42d cell", "electronic permittivity": "a mean over directions, with 5.87 along a and 5.57 along c of the calculated I-42d cell"}, "minus_measured": {"static permittivity": -0.21, "electronic permittivity": 0.07, "refractive index along c": 0.06, "refractive index in the basal plane": 0.07}, "vCPU_hours": 13, "longest_run": "Our DFT code, HSE06 DFPT permittivity and Born charges with their ground state (8 atoms, 3×3×3 k-mesh, 4×4×4 k-mesh for the field's response in a reduced basis, 3×3×3 k-mesh for the exact exchange in that response): 33 min on 16 vCPUs (Intel Xeon)"}, {"method": "HSEsol", "program": "our DFT code", "structure_from": "HSEsol", "calculation": "the dielectric response", "qualified_as": {"refractive index along c": "of the electrons alone, at long wavelengths", "refractive index in the basal plane": "of the electrons alone, at long wavelengths"}, "values": {"static permittivity": 8.44, "electronic permittivity": 5.93, "refractive index along c": 2.4, "refractive index in the basal plane": 2.45}, "details": {"static permittivity": "a mean over directions, with 8.38 along a and 8.56 along c of the calculated I-42d cell", "electronic permittivity": "a mean over directions, with 6.01 along a and 5.77 along c of the calculated I-42d cell"}, "minus_measured": {"static permittivity": 0.03, "electronic permittivity": 0.23, "refractive index along c": 0.1, "refractive index in the basal plane": 0.1}, "vCPU_hours": 4.6, "longest_run": "Our DFT code, HSEsol DFPT permittivity and Born charges with their ground state (8 atoms, 3×3×3 k-mesh, 4×4×4 k-mesh for the field's response in a reduced basis, 3×3×3 k-mesh for the exact exchange in that response): 11 min on 16 vCPUs (Intel Xeon)"}, {"method": "PBE0", "program": "our DFT code", "structure_from": "PBE0", "calculation": "the dielectric response", "qualified_as": {"refractive index along c": "of the electrons alone, at long wavelengths", "refractive index in the basal plane": "of the electrons alone, at long wavelengths"}, "values": {"static permittivity": 8.43, "electronic permittivity": 5.61, "refractive index along c": 2.33, "refractive index in the basal plane": 2.38}, "details": {"static permittivity": "a mean over directions, with 8.4 along a and 8.49 along c of the calculated I-42d cell", "electronic permittivity": "a mean over directions, with 5.69 along a and 5.45 along c of the calculated I-42d cell"}, "minus_measured": {"static permittivity": 0.02, "electronic permittivity": -0.09, "refractive index along c": 0.04, "refractive index in the basal plane": 0.03}, "vCPU_hours": 9.0, "longest_run": "Our DFT code, PBE0 DFPT Γ-point phonons with their ground state (8 atoms, 32 k-points): 12 min on 16 vCPUs (Intel Xeon)"}, {"method": "r²SCAN with independent particles and HSE06's gap", "program": "our DFT code", "structure_from": "r²SCAN", "calculation": "an absorption spectrum", "qualified_as": {"electronic permittivity": "a mean over directions"}, "values": {"electronic permittivity": 5.89}, "minus_measured": {"electronic permittivity": 0.19}, "vCPU_hours": 0.41, "longest_run": "Our DFT code, r²SCAN single point with independent-particle optics (8 atoms, 5×5×5 k-mesh, 34 empty bands): 86 s on 4 vCPUs (Intel Xeon)", "time_is_shared_with": ["r²SCAN with independent particles and HSE06's gap, at 589 nm", "r²SCAN with independent particles and HSE06's gap, at long wavelengths"]}, {"method": "r²SCAN with independent particles and HSE06's gap, at 589 nm", "program": "our DFT code", "structure_from": "r²SCAN", "calculation": "an absorption spectrum", "qualified_as": {"refractive index": "a mean over directions; not at the measured wavelength"}, "values": {"refractive index": 2.6}, "vCPU_hours": 0.41, "longest_run": "Our DFT code, r²SCAN single point with independent-particle optics (8 atoms, 5×5×5 k-mesh, 34 empty bands): 86 s on 4 vCPUs (Intel Xeon)", "time_is_shared_with": ["r²SCAN with independent particles and HSE06's gap", "r²SCAN with independent particles and HSE06's gap, at long wavelengths"]}, {"method": "r²SCAN with independent particles and HSE06's gap, at long wavelengths", "program": "our DFT code", "structure_from": "r²SCAN", "calculation": "an absorption spectrum", "qualified_as": {"refractive index": "a mean over directions"}, "values": {"refractive index": 2.43}, "vCPU_hours": 0.41, "longest_run": "Our DFT code, r²SCAN single point with independent-particle optics (8 atoms, 5×5×5 k-mesh, 34 empty bands): 86 s on 4 vCPUs (Intel Xeon)", "time_is_shared_with": ["r²SCAN with independent particles and HSE06's gap", "r²SCAN with independent particles and HSE06's gap, at 589 nm"]}, {"method": "r²SCAN0", "program": "our DFT code", "structure_from": "r²SCAN0", "calculation": "the dielectric response", "qualified_as": {"refractive index along c": "of the electrons alone, at long wavelengths", "refractive index in the basal plane": "of the electrons alone, at long wavelengths"}, "values": {"static permittivity": 8.04, "electronic permittivity": 5.34, "refractive index along c": 2.27, "refractive index in the basal plane": 2.33}, "details": {"static permittivity": "a mean over directions, with 8.01 along a and 8.1 along c of the calculated I-42d cell", "electronic permittivity": "a mean over directions, with 5.42 along a and 5.17 along c of the calculated I-42d cell"}, "minus_measured": {"static permittivity": -0.37, "electronic permittivity": -0.36, "refractive index along c": -0.02, "refractive index in the basal plane": -0.02}, "vCPU_hours": 13, "longest_run": "Our DFT code, r²SCAN0 DFPT Γ-point phonons with their ground state (8 atoms, 32 k-points): 27 min on 16 vCPUs (Intel Xeon)"}, {"method": "r²SCANh", "program": "our DFT code", "structure_from": "r²SCANh", "calculation": "the dielectric response", "qualified_as": {"refractive index along c": "of the electrons alone, at long wavelengths", "refractive index in the basal plane": "of the electrons alone, at long wavelengths"}, "caution": "Some of these results are doubtful; see the notes after them.", "values": {"static permittivity": 8.56, "electronic permittivity": 5.82, "refractive index along c": 2.37, "refractive index in the basal plane": 2.43}, "details": {"static permittivity": "a mean over directions, with 8.53 along a and 8.62 along c of the calculated I-42d cell", "electronic permittivity": "a mean over directions, with 5.91 along a and 5.63 along c of the calculated I-42d cell"}, "minus_measured": {"static permittivity": 0.15, "electronic permittivity": 0.12, "refractive index along c": 0.08, "refractive index in the basal plane": 0.08}, "vCPU_hours": 11, "longest_run": "Our DFT code, r²SCANh DFPT Γ-point phonons with their ground state (8 atoms, 32 k-points): 18 min on 16 vCPUs (Intel Xeon)", "notes_on_the_results": {"notes": ["The field's k-mesh was a little too coarse. So the response is corrected by two thirds of the change that r²SCAN shows from that mesh to a converged one, since HSE06's electronic permittivity changed by about that share in our tests."]}}], "GW and the Bethe–Salpeter equation": [{"method": "r²SCAN with independent particles and G₀W₀'s gap", "program": "our DFT code", "structure_from": "r²SCAN", "calculation": "an absorption spectrum", "qualified_as": {"electronic permittivity": "a mean over directions"}, "values": {"electronic permittivity": 5.65}, "minus_measured": {"electronic permittivity": -0.05}, "vCPU_hours": 1.3, "longest_run": "Our DFT code, G₀W₀@r²SCAN quasiparticle energies with their ground state (8 atoms, 32 k-points, 435 bands, 100 eV screening cutoff): 13 min on 4 vCPUs (Intel Xeon)", "time_is_shared_with": ["r²SCAN with independent particles and G₀W₀'s gap, at 589 nm", "r²SCAN with independent particles and G₀W₀'s gap, at long wavelengths"], "notes_on_the_results": {"notes": ["The compact d levels of Ag converge very slowly with the basis in GW, so where they form a band edge, the gap rests on our DFT code's correction for that basis, and may be off by a few tenths of an eV."]}}, {"method": "r²SCAN with independent particles and G₀W₀'s gap, at 589 nm", "program": "our DFT code", "structure_from": "r²SCAN", "calculation": "an absorption spectrum", "qualified_as": {"refractive index": "a mean over directions; not at the measured wavelength"}, "notes": ["A shift to G₀W₀'s gap, with no excitons to draw the absorption back down, tends to make the index and its dispersion too low, most where the gap is wide."], "values": {"refractive index": 2.51}, "vCPU_hours": 1.3, "longest_run": "Our DFT code, G₀W₀@r²SCAN quasiparticle energies with their ground state (8 atoms, 32 k-points, 435 bands, 100 eV screening cutoff): 13 min on 4 vCPUs (Intel Xeon)", "time_is_shared_with": ["r²SCAN with independent particles and G₀W₀'s gap", "r²SCAN with independent particles and G₀W₀'s gap, at long wavelengths"], "notes_on_the_results": {"notes": ["The compact d levels of Ag converge very slowly with the basis in GW, so where they form a band edge, the gap rests on our DFT code's correction for that basis, and may be off by a few tenths of an eV."]}}, {"method": "r²SCAN with independent particles and G₀W₀'s gap, at long wavelengths", "program": "our DFT code", "structure_from": "r²SCAN", "calculation": "an absorption spectrum", "qualified_as": {"refractive index": "a mean over directions"}, "notes": ["A shift to G₀W₀'s gap, with no excitons to draw the absorption back down, tends to make the index and its dispersion too low, most where the gap is wide."], "values": {"refractive index": 2.38}, "vCPU_hours": 1.3, "longest_run": "Our DFT code, G₀W₀@r²SCAN quasiparticle energies with their ground state (8 atoms, 32 k-points, 435 bands, 100 eV screening cutoff): 13 min on 4 vCPUs (Intel Xeon)", "time_is_shared_with": ["r²SCAN with independent particles and G₀W₀'s gap", "r²SCAN with independent particles and G₀W₀'s gap, at 589 nm"], "notes_on_the_results": {"notes": ["The compact d levels of Ag converge very slowly with the basis in GW, so where they form a band edge, the gap rests on our DFT code's correction for that basis, and may be off by a few tenths of an eV."]}}]}, "notes_on_the_results": {"notes_on_several_methods": [{"methods": ["LDA", "PBE", "PBEsol in our DFT code, on the structure from PBEsol", "revPBE", "RPBE", "PBE+D3", "revPBE+D3", "r²SCAN in our DFT code, on the structure from r²SCAN", "r²SCAN+D3"], "note": "The k-mesh may be coarse for the vibrations. It wasn't refined further, since a small error in their forces would change the static permittivity by under 4%."}]}}